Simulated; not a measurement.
{"formula": "CoF2", "space_group": "P4_2/mnm", "property": "magnetic order and moments", "units": {"spin moment of Co": "μB"}, "notes": ["A real order can be non-collinear, or repeat over a longer distance than any of the few arrangements that are calculated.", "An ordered moment that is measured by neutrons includes the orbital part, and in an antiferromagnet is lowered by zero-point fluctuations of the spins, while a calculated one is the spin within a sphere.", "An atom's calculated moment is the spin within a sphere whose radius is about 0.4 of its shortest bond. That isn't what is measured: in an ionic crystal it leaves out part of the ion's spin, a tenth in one test. So no difference from a measured moment is worked out.", "A calculated order is given here only by its sort, so an antiferromagnetic one may have another pattern than the measured one.", "The measured volume is a single paper's, mostly at room temperature, and other papers' can differ from it by 1 or 2%.", "A ground state's magnetic order is among collinear orders.", "A ground state's spin moment of Co is of the spin within an atomic sphere.", "A hybrid's magnetic order is among a few collinear orders from r²SCAN's search.", "The starting structure is a measured one from the Crystallography Open Database, with 6 atoms in the primitive cell.", "The ground states with a U are in r²SCAN+U (U = 2.3 eV on Co) and PBE+U (U = 3.32 eV on Co).", "Each ground state has the lowest of a few collinear magnetic orders, which needn't be the real crystal's.", "A method without structure_from relaxed the crystal itself. Its time sums all of its runs on this crystal, with any search of magnetic orders. A method with structure_from starts from that ground state, whose runs its time leaves out, and so does one with relaxed_again_from, which then relaxes the crystal by its own method. Runs on elements and free atoms, which many crystals share, are mostly left out too. Machines differ, so like runs' times can differ severalfold. K-points are counted before symmetry."], "caution": "Some of these results are doubtful; see the notes after them.", "measured": [{"quantity": "magnetic order", "value": "antiferromagnetic", "conditions": "at low temperature", "source": "quoted by Chatterji et al., arXiv:1301.5788, 2013"}, {"quantity": "ordered moment of Co", "value": 2.57, "conditions": "at a low temperature", "source": "quoted by Chatterji and Hansen, arXiv:1106.1349, 2011"}], "calculated": {"the local density approximation": [{"method": "LDA", "program": "our DFT code", "notes": ["The ground state's runs didn't search the filling of the open d or f shell, so a state of lower energy, perhaps with a gap, may have been missed."], "values": {"magnetic order": "antiferromagnetic", "spin moment of Co": 2.37}, "volume_above_measured_percent": -9.3, "vCPU_hours": 1.7, "longest_run": "Our DFT code, LDA relaxation (24 atoms, 150 k-points, spin-polarised, 9 steps): 3.1 min on 16 vCPUs (AMD EPYC)"}], "GGAs": [{"method": "AM05", "program": "VASP 6.6.1", "qualified_as": {"magnetic order": "undecided"}, "notes": ["The ground state's runs didn't search the filling of the open d or f shell, so a state of lower energy, perhaps with a gap, may have been missed."], "values": {"magnetic order": "ferromagnetic", "spin moment of Co": 2.54}, "volume_above_measured_percent": -2.5}, {"method": "BLYP", "program": "our DFT code", "values": {"magnetic order": "antiferromagnetic", "spin moment of Co": 2.53}, "volume_above_measured_percent": 5.8, "vCPU_hours": 0.2, "longest_run": "Our DFT code, BLYP relaxation (6 atoms, 504 k-points, spin-polarised, 5 steps): 29 s on 4 vCPUs (AMD EPYC)"}, {"method": "PBE", "program": "VASP 6.6.1", "values": {"magnetic order": "antiferromagnetic", "spin moment of Co": 2.52}, "volume_above_measured_percent": 2.9}, {"method": "PBE", "program": "our DFT code", "values": {"magnetic order": "antiferromagnetic", "spin moment of Co": 2.52}, "volume_above_measured_percent": 2.8, "vCPU_hours": 0.37, "longest_run": "Our DFT code, PBE relaxation (12 atoms, 5×5×5 k-mesh, spin-polarised, 7 steps): 44 s on 4 vCPUs (AMD EPYC)"}, {"method": "PBEsol", "program": "our DFT code", "values": {"magnetic order": "antiferromagnetic", "spin moment of Co": 2.49}, "volume_above_measured_percent": -3.0, "vCPU_hours": 1.6, "longest_run": "Our DFT code, PBEsol single point with band energies (12 atoms, 720 k-points, bands at 15 k-points, spin-polarised): 77 s on 16 vCPUs (Intel Xeon)"}, {"method": "PBEsol", "program": "VASP 6.6.1", "values": {"magnetic order": "antiferromagnetic", "spin moment of Co": 2.5}, "volume_above_measured_percent": -2.8}, {"method": "revPBE", "program": "our DFT code", "values": {"magnetic order": "antiferromagnetic", "spin moment of Co": 2.55}, "volume_above_measured_percent": 6.9, "vCPU_hours": 0.21, "longest_run": "Our DFT code, revPBE relaxation (6 atoms, 504 k-points, spin-polarised, 5 steps): 25 s on 4 vCPUs (AMD EPYC)"}, {"method": "RPBE", "program": "our DFT code", "values": {"magnetic order": "antiferromagnetic", "spin moment of Co": 2.56}, "volume_above_measured_percent": 8.3, "vCPU_hours": 0.27, "longest_run": "Our DFT code, RPBE single point (24 atoms, 36 k-points, spin-polarised, light settings): 34 s on 4 vCPUs (AMD EPYC)"}], "GGAs with dispersion forces": [{"method": "BEEF-vdW", "program": "VASP 6.6.1", "values": {"magnetic order": "antiferromagnetic", "spin moment of Co": 2.57}, "volume_above_measured_percent": 6.4}, {"method": "optB86b-vdW", "program": "VASP 6.6.1", "values": {"magnetic order": "antiferromagnetic", "spin moment of Co": 2.5}, "volume_above_measured_percent": -0.3}, {"method": "optB88-vdW", "program": "VASP 6.6.1", "values": {"magnetic order": "antiferromagnetic", "spin moment of Co": 2.51}, "volume_above_measured_percent": 0.5}, {"method": "PBE+D3", "program": "our DFT code", "caution": "Some of these results are doubtful; see the notes after them.", "values": {"magnetic order": "antiferromagnetic", "spin moment of Co": 2.51}, "volume_above_measured_percent": 1.0, "vCPU_hours": 0.34, "longest_run": "Our DFT code, PBE+D3 relaxation (12 atoms, 5×5×5 k-mesh, spin-polarised, 7 steps): 46 s on 4 vCPUs (AMD EPYC)"}, {"method": "rev-vdW-DF2", "program": "VASP 6.6.1", "values": {"magnetic order": "antiferromagnetic", "spin moment of Co": 2.5}, "volume_above_measured_percent": 0.0}, {"method": "revPBE+D3", "program": "our DFT code", "caution": "Some of these results are doubtful; see the notes after them.", "values": {"magnetic order": "antiferromagnetic", "spin moment of Co": 2.53}, "volume_above_measured_percent": 3.0, "vCPU_hours": 0.23, "longest_run": "Our DFT code, revPBE+D3 relaxation (6 atoms, 504 k-points, spin-polarised, 5 steps): 28 s on 4 vCPUs (AMD EPYC)"}, {"method": "rVV10", "program": "VASP 6.6.1", "values": {"magnetic order": "antiferromagnetic", "spin moment of Co": 2.51}, "volume_above_measured_percent": 2.1}, {"method": "vdW-DF-cx", "program": "VASP 6.6.1", "values": {"magnetic order": "antiferromagnetic", "spin moment of Co": 2.52}, "volume_above_measured_percent": -1.3}, {"method": "vdW-DF2", "program": "VASP 6.6.1", "values": {"magnetic order": "antiferromagnetic", "spin moment of Co": 2.54}, "volume_above_measured_percent": 7.0}, {"method": "vdW-DF3-opt2", "program": "VASP 6.6.1", "values": {"magnetic order": "antiferromagnetic", "spin moment of Co": 2.51}, "volume_above_measured_percent": -0.9}], "meta-GGAs": [{"method": "LAK", "program": "VASP 6.6.1", "values": {"magnetic order": "antiferromagnetic", "spin moment of Co": 2.63}, "volume_above_measured_percent": 1.4}, {"method": "MS2", "program": "VASP 6.6.1", "values": {"magnetic order": "antiferromagnetic", "spin moment of Co": 2.57}, "volume_above_measured_percent": -0.2}, {"method": "revTPSS", "program": "VASP 6.6.1", "values": {"magnetic order": "antiferromagnetic", "spin moment of Co": 2.56}, "volume_above_measured_percent": 0.7}, {"method": "r²SCAN", "program": "our DFT code", "values": {"magnetic order": "antiferromagnetic", "spin moment of Co": 2.59}, "volume_above_measured_percent": -1.2, "vCPU_hours": 0.4, "longest_run": "Our DFT code, r²SCAN relaxation (6 atoms, 175 k-points, spin-polarised, 5 steps): 49 s on 4 vCPUs (Intel Xeon)"}, {"method": "r²SCAN", "program": "VASP 6.6.1", "values": {"magnetic order": "antiferromagnetic", "spin moment of Co": 2.6}, "volume_above_measured_percent": -1.2}, {"method": "r²SCAN", "program": "ABINIT 10.8.3", "qualified_as": {"magnetic order": "undecided"}, "caution": "Some of these results are doubtful; see the notes after them.", "values": {"magnetic order": "antiferromagnetic", "spin moment of Co": 2.6}, "volume_above_measured_percent": -0.9, "notes_on_the_results": {"notes": ["Started afresh as the opposed orders were, parallel spins lie at −408 meV per Co too, with another filling of the orbitals. So the differences from parallel spins in the list aren't couplings of the spins and aren't counted as such, and the order is in doubt."]}}, {"method": "r²SCAN+D3", "program": "our DFT code", "caution": "Some of these results are doubtful; see the notes after them.", "values": {"magnetic order": "antiferromagnetic", "spin moment of Co": 2.59}, "volume_above_measured_percent": -1.9, "vCPU_hours": 0.28, "longest_run": "Our DFT code, r²SCAN+D3 relaxation (6 atoms, 175 k-points, spin-polarised, 6 steps): 24 s on 4 vCPUs (AMD EPYC)"}, {"method": "r²SCAN+D4", "program": "our DFT code", "values": {"magnetic order": "antiferromagnetic", "spin moment of Co": 2.59}, "volume_above_measured_percent": -1.8, "vCPU_hours": 0.28, "longest_run": "Our DFT code, r²SCAN+D4 relaxation (6 atoms, 175 k-points, spin-polarised, 6 steps): 24 s on 4 vCPUs (AMD EPYC)"}, {"method": "r²SCAN+rVV10", "program": "our DFT code", "values": {"magnetic order": "antiferromagnetic", "spin moment of Co": 2.58}, "volume_above_measured_percent": -2.3, "vCPU_hours": 0.41, "longest_run": "Our DFT code, r²SCAN+rVV10 relaxation (6 atoms, 175 k-points, spin-polarised, 6 steps): 34 s on 4 vCPUs (AMD EPYC)"}, {"method": "r²SCAN-L", "program": "VASP 6.6.1", "values": {"magnetic order": "antiferromagnetic", "spin moment of Co": 2.58}, "volume_above_measured_percent": 0.1}], "functionals with a Hubbard U": [{"method": "PBE+U", "program": "our DFT code", "values": {"magnetic order": "antiferromagnetic", "spin moment of Co": 2.62}, "volume_above_measured_percent": 5.0, "vCPU_hours": 0.22, "longest_run": "Our DFT code, PBE+U search for the lowest filling of the orbitals (6 atoms, 45 k-points, spin-polarised, light settings): 28 s on 4 vCPUs (AMD EPYC)"}, {"method": "r²SCAN+U", "program": "our DFT code", "values": {"magnetic order": "antiferromagnetic", "spin moment of Co": 2.63}, "volume_above_measured_percent": 0.0, "vCPU_hours": 0.4, "longest_run": "Our DFT code, r²SCAN+U relaxation (6 atoms, 512 k-points, spin-polarised, 4 steps): 27 s on 16 vCPUs (AMD EPYC)"}], "hybrid functionals": [{"method": "B3LYP", "program": "our DFT code", "values": {"magnetic order": "antiferromagnetic", "spin moment of Co": 2.64}, "volume_above_measured_percent": 3.1, "vCPU_hours": 0.83, "longest_run": "Our DFT code, B3LYP single point with band energies (6 atoms, 108 k-points, bands at 4 k-points, spin-polarised): 34 s on 16 vCPUs (AMD EPYC)"}, {"method": "HSE06", "program": "our DFT code", "values": {"magnetic order": "antiferromagnetic", "spin moment of Co": 2.65}, "volume_above_measured_percent": 1.0, "vCPU_hours": 1.7, "longest_run": "Our DFT code, HSE06 relaxation (6 atoms, 64 k-points, spin-polarised, 5 steps): 73 s on 16 vCPUs (Intel Xeon)"}, {"method": "HSE06+D3", "program": "our DFT code", "caution": "Some of these results are doubtful; see the notes after them.", "values": {"magnetic order": "antiferromagnetic", "spin moment of Co": 2.64}, "volume_above_measured_percent": -0.7, "vCPU_hours": 1.9, "longest_run": "Our DFT code, HSE06+D3 relaxation (6 atoms, 64 k-points, spin-polarised, 5 steps): 3.0 min on 16 vCPUs (AMD EPYC)"}, {"method": "HSEsol", "program": "our DFT code", "values": {"magnetic order": "antiferromagnetic", "spin moment of Co": 2.63}, "volume_above_measured_percent": -2.9, "vCPU_hours": 1.3, "longest_run": "Our DFT code, HSEsol relaxation (6 atoms, 64 k-points, spin-polarised, 5 steps): 79 s on 16 vCPUs (Intel Xeon)"}, {"method": "PBE0", "program": "our DFT code", "values": {"magnetic order": "antiferromagnetic", "spin moment of Co": 2.65}, "volume_above_measured_percent": 0.9, "vCPU_hours": 0.8, "longest_run": "Our DFT code, PBE0 single point with band energies (6 atoms, 175 k-points, bands at 5 k-points, spin-polarised): 40 s on 16 vCPUs (AMD EPYC)"}, {"method": "r²SCAN0", "program": "our DFT code", "values": {"magnetic order": "antiferromagnetic", "spin moment of Co": 2.67}, "volume_above_measured_percent": -1.7, "vCPU_hours": 0.69, "longest_run": "Our DFT code, r²SCAN0 single point (6 atoms, 64 k-points, spin-polarised): 23 s on 16 vCPUs (AMD EPYC)"}, {"method": "r²SCANh", "program": "our DFT code", "values": {"magnetic order": "antiferromagnetic", "spin moment of Co": 2.63}, "volume_above_measured_percent": -1.4, "vCPU_hours": 0.64, "longest_run": "Our DFT code, r²SCANh single point with band energies (6 atoms, 175 k-points, bands at 6 k-points, spin-polarised): 24 s on 16 vCPUs (Intel Xeon)"}]}, "without_a_value": [{"methods": ["SCAN in VASP"], "why": "Our set-up doesn't run it."}, {"methods": ["OFR2 in VASP"], "why": "It gave no result. The electrons settled in another state when the bands were calculated."}], "notes_on_the_results": {"notes_on_several_methods": [{"methods": ["PBE+D3", "revPBE+D3", "r²SCAN+D3", "HSE06+D3"], "note": "D3's coefficients change steeply with this crystal's size, which may have given it a false cell, energy, modulus or magnetic order."}]}}